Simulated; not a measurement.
{"formula": "TlTaS3", "space_group": "Pnma", "property": "cell", "units": {"volume": "Å³ per atom", "a": "Å", "b": "Å", "c": "Å"}, "notes": ["The measured volume is a single paper's, mostly at room temperature, and other papers' can differ from it by 1 or 2%.", "A calculated cell leaves out zero-point and thermal expansion, unless its method names them.", "The starting structure is a measured one from the Crystallography Open Database, with 20 atoms in the primitive cell.", "A method without structure_from relaxed the crystal itself. Its time sums all of its runs on this crystal, with any search of magnetic orders. A method with structure_from starts from that ground state, whose runs its time leaves out, and so does one with relaxed_again_from, which then relaxes the crystal by its own method. Runs on elements and free atoms, which many crystals share, are mostly left out too. Machines differ, so like runs' times can differ severalfold. K-points are counted before symmetry."], "measured": [{"quantity": "volume", "value": 22.97, "conditions": "at an unlisted temperature", "source": "Teske et al., Zeitschrift für anorganische und allgemeine Chemie 628, 1511, 2002; COD 1535386"}, {"quantity": "a", "value": 9.228, "conditions": "at an unlisted temperature", "source": "Teske et al., Zeitschrift für anorganische und allgemeine Chemie 628, 1511, 2002; COD 1535386"}, {"quantity": "b", "value": 3.503, "conditions": "at an unlisted temperature", "source": "Teske et al., Zeitschrift für anorganische und allgemeine Chemie 628, 1511, 2002; COD 1535386"}, {"quantity": "c", "value": 14.209, "conditions": "at an unlisted temperature", "source": "Teske et al., Zeitschrift für anorganische und allgemeine Chemie 628, 1511, 2002; COD 1535386"}], "calculated": {"the local density approximation": [{"method": "LDA", "program": "our DFT code", "values": {"volume": 21.38, "a": 8.962, "b": 3.432, "c": 13.902}, "minus_measured": {"volume": -1.59, "a": -0.266, "b": -0.071, "c": -0.307}, "volume_above_measured_percent": -6.9, "vCPU_hours": 0.32, "longest_run": "Our DFT code, LDA single point with band energies (20 atoms, 96 k-points, bands at 125 k-points): 21 s on 16 vCPUs (Intel Xeon)"}], "GGAs": [{"method": "AM05", "program": "VASP 6.6.1", "values": {"volume": 23.16, "a": 9.275, "b": 3.471, "c": 14.386}, "minus_measured": {"volume": 0.19, "a": 0.047, "b": -0.032, "c": 0.177}, "volume_above_measured_percent": 0.8}, {"method": "BLYP", "program": "our DFT code", "values": {"volume": 27.28, "a": 9.843, "b": 3.605, "c": 15.376}, "minus_measured": {"volume": 4.31, "a": 0.615, "b": 0.102, "c": 1.167}, "volume_above_measured_percent": 18.8, "vCPU_hours": 0.35, "longest_run": "Our DFT code, BLYP relaxation (20 atoms, 42 k-points, 13 steps): 31 s on 16 vCPUs (AMD EPYC)"}, {"method": "PBE", "program": "VASP 6.6.1", "values": {"volume": 24.54, "a": 9.469, "b": 3.526, "c": 14.698}, "minus_measured": {"volume": 1.57, "a": 0.241, "b": 0.023, "c": 0.489}, "volume_above_measured_percent": 6.8}, {"method": "PBE", "program": "our DFT code", "values": {"volume": 24.54, "a": 9.47, "b": 3.526, "c": 14.701}, "minus_measured": {"volume": 1.57, "a": 0.242, "b": 0.023, "c": 0.492}, "volume_above_measured_percent": 6.9, "vCPU_hours": 0.23, "longest_run": "Our DFT code, PBE relaxation (20 atoms, 42 k-points, 10 steps): 19 s on 16 vCPUs (Intel Xeon)"}, {"method": "PBEsol", "program": "our DFT code", "values": {"volume": 22.4, "a": 9.139, "b": 3.464, "c": 14.152}, "minus_measured": {"volume": -0.57, "a": -0.089, "b": -0.039, "c": -0.057}, "volume_above_measured_percent": -2.5, "vCPU_hours": 0.23, "longest_run": "Our DFT code, PBEsol relaxation (20 atoms, 42 k-points, 8 steps): 17 s on 16 vCPUs (Intel Xeon)"}, {"method": "PBEsol", "program": "VASP 6.6.1", "values": {"volume": 22.41, "a": 9.138, "b": 3.465, "c": 14.156}, "minus_measured": {"volume": -0.56, "a": -0.09, "b": -0.038, "c": -0.053}, "volume_above_measured_percent": -2.4}, {"method": "revPBE", "program": "our DFT code", "caution": "Some of these results are doubtful; see the notes after them.", "values": {"volume": 31.63}, "minus_measured": {"volume": 8.66}, "volume_above_measured_percent": 37.7, "vCPU_hours": 0.37, "longest_run": "Our DFT code, revPBE relaxation (20 atoms, 42 k-points, 17 steps): 28 s on 16 vCPUs (AMD EPYC)", "notes_on_the_results": {"notes": ["Its relaxation moved far from the starting structure, so its bonding may differ from the real crystal's."]}}, {"method": "RPBE", "program": "our DFT code", "caution": "Some of these results are doubtful; see the notes after them.", "values": {"volume": 30.82}, "minus_measured": {"volume": 7.85}, "volume_above_measured_percent": 34.2, "vCPU_hours": 1.1, "longest_run": "Our DFT code, RPBE relaxation (20 atoms, 42 k-points, 25 steps): 3.0 min on 16 vCPUs (AMD EPYC)", "notes_on_the_results": {"notes": ["Its relaxation moved far from the starting structure, so its bonding may differ from the real crystal's."]}}], "GGAs with dispersion forces": [{"method": "BEEF-vdW", "program": "VASP 6.6.1", "values": {"volume": 24.94, "a": 9.543, "b": 3.543, "c": 14.755}, "minus_measured": {"volume": 1.97, "a": 0.315, "b": 0.04, "c": 0.546}, "volume_above_measured_percent": 8.6}, {"method": "optB86b-vdW", "program": "VASP 6.6.1", "values": {"volume": 23.0, "a": 9.208, "b": 3.497, "c": 14.285}, "minus_measured": {"volume": 0.03, "a": -0.02, "b": -0.006, "c": 0.076}, "volume_above_measured_percent": 0.1}, {"method": "optB88-vdW", "program": "VASP 6.6.1", "values": {"volume": 23.59, "a": 9.302, "b": 3.523, "c": 14.398}, "minus_measured": {"volume": 0.62, "a": 0.074, "b": 0.02, "c": 0.189}, "volume_above_measured_percent": 2.7}, {"method": "PBE+D3", "program": "our DFT code", "values": {"volume": 22.64, "a": 9.13, "b": 3.484, "c": 14.233}, "minus_measured": {"volume": -0.33, "a": -0.098, "b": -0.019, "c": 0.024}, "volume_above_measured_percent": -1.4, "vCPU_hours": 0.31, "longest_run": "Our DFT code, PBE+D3 relaxation (20 atoms, 42 k-points, 10 steps): 27 s on 16 vCPUs (AMD EPYC)"}, {"method": "rev-vdW-DF2", "program": "VASP 6.6.1", "values": {"volume": 23.11, "a": 9.233, "b": 3.501, "c": 14.299}, "minus_measured": {"volume": 0.14, "a": 0.005, "b": -0.002, "c": 0.09}, "volume_above_measured_percent": 0.6}, {"method": "revPBE+D3", "program": "our DFT code", "values": {"volume": 22.13, "a": 8.988, "b": 3.469, "c": 14.197}, "minus_measured": {"volume": -0.84, "a": -0.24, "b": -0.034, "c": -0.012}, "volume_above_measured_percent": -3.6, "vCPU_hours": 0.21, "longest_run": "Our DFT code, revPBE+D3 single point (20 atoms, 128 k-points): 18 s on 4 vCPUs (AMD EPYC)"}, {"method": "rVV10", "program": "VASP 6.6.1", "values": {"volume": 23.92, "a": 9.336, "b": 3.547, "c": 14.448}, "minus_measured": {"volume": 0.95, "a": 0.108, "b": 0.044, "c": 0.239}, "volume_above_measured_percent": 4.2}, {"method": "vdW-DF-cx", "program": "VASP 6.6.1", "values": {"volume": 22.48, "a": 9.124, "b": 3.476, "c": 14.172}, "minus_measured": {"volume": -0.49, "a": -0.104, "b": -0.027, "c": -0.037}, "volume_above_measured_percent": -2.1}, {"method": "vdW-DF2", "program": "VASP 6.6.1", "values": {"volume": 26.27, "a": 9.669, "b": 3.624, "c": 14.995}, "minus_measured": {"volume": 3.3, "a": 0.441, "b": 0.121, "c": 0.786}, "volume_above_measured_percent": 14.4}, {"method": "vdW-DF3-opt2", "program": "VASP 6.6.1", "values": {"volume": 22.89, "a": 9.196, "b": 3.494, "c": 14.248}, "minus_measured": {"volume": -0.08, "a": -0.032, "b": -0.009, "c": 0.039}, "volume_above_measured_percent": -0.3}], "meta-GGAs": [{"method": "LAK", "program": "VASP 6.6.1", "values": {"volume": 25.23, "a": 9.543, "b": 3.573, "c": 14.797}, "minus_measured": {"volume": 2.26, "a": 0.315, "b": 0.07, "c": 0.588}, "volume_above_measured_percent": 9.9}, {"method": "MS2", "program": "VASP 6.6.1", "values": {"volume": 23.34, "a": 9.311, "b": 3.493, "c": 14.352}, "minus_measured": {"volume": 0.37, "a": 0.083, "b": -0.01, "c": 0.143}, "volume_above_measured_percent": 1.6}, {"method": "OFR2", "program": "VASP 6.6.1", "values": {"volume": 22.89, "a": 9.2, "b": 3.487, "c": 14.268}, "minus_measured": {"volume": -0.08, "a": -0.028, "b": -0.016, "c": 0.059}, "volume_above_measured_percent": -0.3}, {"method": "revTPSS", "program": "VASP 6.6.1", "values": {"volume": 23.07, "a": 9.26, "b": 3.479, "c": 14.322}, "minus_measured": {"volume": 0.1, "a": 0.032, "b": -0.024, "c": 0.113}, "volume_above_measured_percent": 0.4}, {"method": "r²SCAN", "program": "our DFT code", "values": {"volume": 23.76, "a": 9.34, "b": 3.519, "c": 14.456}, "minus_measured": {"volume": 0.79, "a": 0.112, "b": 0.016, "c": 0.247}, "volume_above_measured_percent": 3.4, "vCPU_hours": 0.27, "longest_run": "Our DFT code, r²SCAN single point with band energies (20 atoms, 60 k-points, bands at 88 k-points): 18 s on 16 vCPUs (Intel Xeon)"}, {"method": "r²SCAN", "program": "VASP 6.6.1", "values": {"volume": 23.75, "a": 9.336, "b": 3.519, "c": 14.455}, "minus_measured": {"volume": 0.78, "a": 0.108, "b": 0.016, "c": 0.246}, "volume_above_measured_percent": 3.4}, {"method": "r²SCAN", "program": "ABINIT 10.8.3", "values": {"volume": 23.82, "a": 9.343, "b": 3.524, "c": 14.469}, "minus_measured": {"volume": 0.85, "a": 0.115, "b": 0.021, "c": 0.26}, "volume_above_measured_percent": 3.7}, {"method": "r²SCAN+D3", "program": "our DFT code", "values": {"volume": 23.01, "a": 9.207, "b": 3.502, "c": 14.272}, "minus_measured": {"volume": 0.04, "a": -0.021, "b": -0.001, "c": 0.063}, "volume_above_measured_percent": 0.2, "vCPU_hours": 0.36, "longest_run": "Our DFT code, r²SCAN+D3 single point with band energies (20 atoms, 60 k-points, bands at 88 k-points): 40 s on 16 vCPUs (AMD EPYC)"}, {"method": "r²SCAN+D4", "program": "our DFT code", "values": {"volume": 23.28, "a": 9.254, "b": 3.509, "c": 14.336}, "minus_measured": {"volume": 0.31, "a": 0.026, "b": 0.006, "c": 0.127}, "volume_above_measured_percent": 1.4, "vCPU_hours": 0.3, "longest_run": "Our DFT code, r²SCAN+D4 single point (20 atoms, 96 k-points): 22 s on 4 vCPUs (AMD EPYC)"}, {"method": "r²SCAN+rVV10", "program": "our DFT code", "values": {"volume": 22.99, "a": 9.194, "b": 3.503, "c": 14.274}, "minus_measured": {"volume": 0.02, "a": -0.034, "b": 0.0, "c": 0.065}, "volume_above_measured_percent": 0.1, "vCPU_hours": 0.33, "longest_run": "Our DFT code, r²SCAN+rVV10 single point with band energies (20 atoms, 60 k-points, bands at 88 k-points): 16 s on 16 vCPUs (AMD EPYC)"}, {"method": "r²SCAN-L", "program": "VASP 6.6.1", "values": {"volume": 23.9, "a": 9.349, "b": 3.525, "c": 14.501}, "minus_measured": {"volume": 0.93, "a": 0.121, "b": 0.022, "c": 0.292}, "volume_above_measured_percent": 4.0}, {"method": "SCAN", "program": "VASP 6.6.1", "values": {"volume": 23.59, "a": 9.323, "b": 3.504, "c": 14.438}, "minus_measured": {"volume": 0.62, "a": 0.095, "b": 0.001, "c": 0.229}, "volume_above_measured_percent": 2.7}], "hybrid functionals": [{"method": "B3LYP", "program": "our DFT code", "values": {"volume": 26.27, "a": 9.759, "b": 3.583, "c": 15.024}, "minus_measured": {"volume": 3.3, "a": 0.531, "b": 0.08, "c": 0.815}, "volume_above_measured_percent": 14.4, "vCPU_hours": 4.9, "longest_run": "Our DFT code, B3LYP single point (20 atoms, 24 k-points): 5.1 min on 16 vCPUs (AMD EPYC)"}, {"method": "HSE06", "program": "our DFT code", "values": {"volume": 24.19, "a": 9.437, "b": 3.516, "c": 14.58}, "minus_measured": {"volume": 1.22, "a": 0.209, "b": 0.013, "c": 0.371}, "volume_above_measured_percent": 5.3, "vCPU_hours": 3.9, "longest_run": "Our DFT code, HSE06 single point (20 atoms, 24 k-points, spin-polarised): 3.5 min on 16 vCPUs (AMD EPYC)"}, {"method": "HSE06", "program": "VASP 6.6.1", "values": {"volume": 24.15, "a": 9.435, "b": 3.51, "c": 14.582}, "minus_measured": {"volume": 1.18, "a": 0.207, "b": 0.007, "c": 0.373}, "volume_above_measured_percent": 5.1}, {"method": "HSE06+D3", "program": "our DFT code", "values": {"volume": 21.98, "a": 9.042, "b": 3.467, "c": 14.021}, "minus_measured": {"volume": -0.99, "a": -0.186, "b": -0.036, "c": -0.188}, "volume_above_measured_percent": -4.3, "vCPU_hours": 5.2, "longest_run": "Our DFT code, HSE06+D3 single point (20 atoms, 24 k-points, spin-polarised): 3.7 min on 16 vCPUs (AMD EPYC)"}, {"method": "HSEsol", "program": "our DFT code", "values": {"volume": 22.7, "a": 9.204, "b": 3.477, "c": 14.19}, "minus_measured": {"volume": -0.27, "a": -0.024, "b": -0.026, "c": -0.019}, "volume_above_measured_percent": -1.1, "vCPU_hours": 7.1, "longest_run": "Our DFT code, HSEsol relaxation (20 atoms, 24 k-points, 8 steps): 9.5 min on 16 vCPUs (AMD EPYC)"}, {"method": "PBE0", "program": "our DFT code", "values": {"volume": 24.14, "a": 9.447, "b": 3.517, "c": 14.53}, "minus_measured": {"volume": 1.17, "a": 0.219, "b": 0.014, "c": 0.321}, "volume_above_measured_percent": 5.1, "vCPU_hours": 4.3, "longest_run": "Our DFT code, PBE0 single point (20 atoms, 24 k-points, spin-polarised): 5.5 min on 16 vCPUs (Intel Xeon)"}, {"method": "r²SCAN0", "program": "our DFT code", "values": {"volume": 23.75, "a": 9.365, "b": 3.517, "c": 14.422}, "minus_measured": {"volume": 0.78, "a": 0.137, "b": 0.014, "c": 0.213}, "volume_above_measured_percent": 3.4, "vCPU_hours": 3.9, "longest_run": "Our DFT code, r²SCAN0 single point (20 atoms, 24 k-points, spin-polarised): 4.4 min on 16 vCPUs (AMD EPYC)"}, {"method": "r²SCANh", "program": "our DFT code", "values": {"volume": 23.76, "a": 9.347, "b": 3.518, "c": 14.448}, "minus_measured": {"volume": 0.79, "a": 0.119, "b": 0.015, "c": 0.239}, "volume_above_measured_percent": 3.4, "vCPU_hours": 3.7, "longest_run": "Our DFT code, r²SCANh single point (20 atoms, 24 k-points, spin-polarised): 3.6 min on 16 vCPUs (AMD EPYC)"}]}}